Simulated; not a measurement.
{"formula": "Mn3Ta2O8", "space_group": "I4_1/a", "property": "cell", "units": {"volume": "Å³ per atom", "a": "Å", "c": "Å"}, "notes": ["The measured volume is a single paper's, mostly at room temperature, and other papers' can differ from it by 1 or 2%.", "A calculated cell leaves out zero-point and thermal expansion, unless its method names them.", "The starting structure is a measured one from the Crystallography Open Database, with 52 atoms in the primitive cell.", "The ground states with a U are in r²SCAN+U (U = 1.7 eV on Mn) and PBE+U (U = 3.9 eV on Mn).", "Each ground state has the lowest of a few collinear magnetic orders, which needn't be the real crystal's.", "A method without structure_from relaxed the crystal itself. Its time sums all of its runs on this crystal, with any search of magnetic orders. A method with structure_from starts from that ground state, whose runs its time leaves out, and so does one with relaxed_again_from, which then relaxes the crystal by its own method. Runs on elements and free atoms, which many crystals share, are mostly left out too. Machines differ, so like runs' times can differ severalfold. K-points are counted before symmetry."], "caution": "Some of these results are doubtful; see the notes after them.", "measured": [{"quantity": "volume", "value": 11.81, "conditions": "at 100 K", "source": "Rickert et al., Inorganic Chemistry, 2015; COD 4343261"}, {"quantity": "a", "value": 11.213, "conditions": "at 100 K", "source": "Rickert et al., Inorganic Chemistry, 2015; COD 4343261"}, {"quantity": "c", "value": 9.772, "conditions": "at 100 K", "source": "Rickert et al., Inorganic Chemistry, 2015; COD 4343261"}], "calculated": {"the local density approximation": [{"method": "LDA", "program": "our DFT code", "values": {"volume": 11.25, "a": 11.014, "c": 9.641}, "minus_measured": {"volume": -0.56, "a": -0.199, "c": -0.131}, "volume_above_measured_percent": -4.8, "magnetic_order": "antiferromagnetic", "vCPU_hours": 6.8, "longest_run": "Our DFT code, LDA single point with band energies (52 atoms, 4×4×4 k-mesh, bands at 15 k-points, spin-polarised): 88 s on 16 vCPUs (AMD EPYC)"}], "GGAs": [{"method": "AM05", "program": "VASP 6.6.1", "values": {"volume": 11.77, "a": 11.196, "c": 9.762}, "minus_measured": {"volume": -0.04, "a": -0.017, "c": -0.01}, "volume_above_measured_percent": -0.4, "magnetic_order": "antiferromagnetic"}, {"method": "BLYP", "program": "our DFT code", "values": {"volume": 12.82, "a": 11.593, "c": 9.916}, "minus_measured": {"volume": 1.01, "a": 0.38, "c": 0.144}, "volume_above_measured_percent": 8.5, "magnetic_order": "antiferromagnetic", "vCPU_hours": 7.8, "longest_run": "Our DFT code, BLYP single point with band energies (52 atoms, 4×4×4 k-mesh, bands at 27 k-points, spin-polarised): 96 s on 16 vCPUs (AMD EPYC)"}, {"method": "PBE", "program": "VASP 6.6.1", "values": {"volume": 12.18, "a": 11.335, "c": 9.86}, "minus_measured": {"volume": 0.37, "a": 0.122, "c": 0.088}, "volume_above_measured_percent": 3.1, "magnetic_order": "antiferromagnetic"}, {"method": "PBE", "program": "our DFT code", "values": {"volume": 12.29}, "minus_measured": {"volume": 0.48}, "volume_above_measured_percent": 4.0, "magnetic_order": "ferrimagnetic, undecided", "vCPU_hours": 7.1, "longest_run": "Our DFT code, PBE single point (52 atoms, 16 k-points, spin-polarised, light settings): 2.1 min on 4 vCPUs (Intel Xeon)", "notes_on_the_results": {"notes": ["Its relaxed structure has space group I-4."]}}, {"method": "PBEsol", "program": "our DFT code", "values": {"volume": 11.68, "a": 11.164, "c": 9.743}, "minus_measured": {"volume": -0.13, "a": -0.049, "c": -0.029}, "volume_above_measured_percent": -1.2, "magnetic_order": "antiferromagnetic", "vCPU_hours": 7.5, "longest_run": "Our DFT code, PBEsol single point with band energies (52 atoms, 4×4×4 k-mesh, bands at 27 k-points, spin-polarised): 3.4 min on 16 vCPUs (Intel Xeon)"}, {"method": "PBEsol", "program": "VASP 6.6.1", "values": {"volume": 11.69, "a": 11.171, "c": 9.745}, "minus_measured": {"volume": -0.12, "a": -0.042, "c": -0.027}, "volume_above_measured_percent": -1.0, "magnetic_order": "antiferromagnetic"}, {"method": "revPBE", "program": "our DFT code", "values": {"volume": 12.72, "a": 11.567, "c": 9.886}, "minus_measured": {"volume": 0.91, "a": 0.354, "c": 0.114}, "volume_above_measured_percent": 7.6, "magnetic_order": "antiferromagnetic", "vCPU_hours": 4.0, "longest_run": "Our DFT code, revPBE single point with band energies (52 atoms, 4×4×4 k-mesh, bands at 27 k-points, spin-polarised): 81 s on 16 vCPUs (Intel Xeon)"}, {"method": "RPBE", "program": "our DFT code", "values": {"volume": 12.83, "a": 11.602, "c": 9.909}, "minus_measured": {"volume": 1.02, "a": 0.389, "c": 0.137}, "volume_above_measured_percent": 8.6, "magnetic_order": "antiferromagnetic", "vCPU_hours": 4.6, "longest_run": "Our DFT code, RPBE single point with band energies (52 atoms, 4×4×4 k-mesh, bands at 27 k-points, spin-polarised): 1.9 min on 16 vCPUs (Intel Xeon)"}], "GGAs with dispersion forces": [{"method": "BEEF-vdW", "program": "VASP 6.6.1", "values": {"volume": 12.49, "a": 11.464, "c": 9.881}, "minus_measured": {"volume": 0.68, "a": 0.251, "c": 0.109}, "volume_above_measured_percent": 5.7, "magnetic_order": "antiferromagnetic"}, {"method": "optB86b-vdW", "program": "VASP 6.6.1", "values": {"volume": 11.88, "a": 11.23, "c": 9.799}, "minus_measured": {"volume": 0.07, "a": 0.017, "c": 0.027}, "volume_above_measured_percent": 0.6, "magnetic_order": "antiferromagnetic"}, {"method": "optB88-vdW", "program": "VASP 6.6.1", "values": {"volume": 12.01, "a": 11.271, "c": 9.828}, "minus_measured": {"volume": 0.2, "a": 0.058, "c": 0.056}, "volume_above_measured_percent": 1.6, "magnetic_order": "antiferromagnetic"}, {"method": "PBE+D3", "program": "our DFT code", "caution": "Some of these results are doubtful; see the notes after them.", "values": {"volume": 11.87, "a": 11.227, "c": 9.793}, "minus_measured": {"volume": 0.06, "a": 0.014, "c": 0.021}, "volume_above_measured_percent": 0.5, "magnetic_order": "antiferromagnetic", "vCPU_hours": 6.5, "longest_run": "Our DFT code, PBE+D3 single point (52 atoms, 16 k-points, spin-polarised, light settings): 78 s on 16 vCPUs (Intel Xeon)"}, {"method": "rev-vdW-DF2", "program": "VASP 6.6.1", "values": {"volume": 11.91, "a": 11.241, "c": 9.804}, "minus_measured": {"volume": 0.1, "a": 0.028, "c": 0.032}, "volume_above_measured_percent": 0.8, "magnetic_order": "antiferromagnetic"}, {"method": "revPBE+D3", "program": "our DFT code", "caution": "Some of these results are doubtful; see the notes after them.", "values": {"volume": 11.87, "a": 11.229, "c": 9.788}, "minus_measured": {"volume": 0.06, "a": 0.016, "c": 0.016}, "volume_above_measured_percent": 0.4, "magnetic_order": "antiferromagnetic", "vCPU_hours": 6.6, "longest_run": "Our DFT code, revPBE+D3 single point with band energies (52 atoms, 4×4×4 k-mesh, bands at 37 k-points, spin-polarised): 68 s on 16 vCPUs (AMD EPYC)"}, {"method": "rVV10", "program": "VASP 6.6.1", "values": {"volume": 12.23, "a": 11.343, "c": 9.887}, "minus_measured": {"volume": 0.42, "a": 0.13, "c": 0.115}, "volume_above_measured_percent": 3.5, "magnetic_order": "antiferromagnetic"}, {"method": "vdW-DF-cx", "program": "VASP 6.6.1", "values": {"volume": 11.79, "a": 11.201, "c": 9.77}, "minus_measured": {"volume": -0.02, "a": -0.012, "c": -0.002}, "volume_above_measured_percent": -0.2, "magnetic_order": "antiferromagnetic"}, {"method": "vdW-DF2", "program": "VASP 6.6.1", "values": {"volume": 12.93, "a": 11.61, "c": 9.977}, "minus_measured": {"volume": 1.12, "a": 0.397, "c": 0.205}, "volume_above_measured_percent": 9.5, "magnetic_order": "antiferromagnetic"}, {"method": "vdW-DF3-opt2", "program": "VASP 6.6.1", "values": {"volume": 11.86, "a": 11.224, "c": 9.792}, "minus_measured": {"volume": 0.05, "a": 0.011, "c": 0.02}, "volume_above_measured_percent": 0.4, "magnetic_order": "antiferromagnetic"}], "meta-GGAs": [{"method": "MS2", "program": "VASP 6.6.1", "values": {"volume": 11.83, "a": 11.22, "c": 9.775}, "minus_measured": {"volume": 0.02, "a": 0.007, "c": 0.003}, "volume_above_measured_percent": 0.1, "magnetic_order": "antiferromagnetic"}, {"method": "revTPSS", "program": "VASP 6.6.1", "values": {"volume": 11.88, "a": 11.231, "c": 9.792}, "minus_measured": {"volume": 0.07, "a": 0.018, "c": 0.02}, "volume_above_measured_percent": 0.5, "magnetic_order": "antiferromagnetic"}, {"method": "r²SCAN", "program": "our DFT code", "values": {"volume": 11.89, "a": 11.233, "c": 9.797}, "minus_measured": {"volume": 0.08, "a": 0.02, "c": 0.025}, "volume_above_measured_percent": 0.6, "magnetic_order": "antiferromagnetic", "vCPU_hours": 9.4, "longest_run": "Our DFT code, r²SCAN single point with band energies (52 atoms, 4×4×4 k-mesh, bands at 27 k-points, spin-polarised): 3.3 min on 16 vCPUs (AMD EPYC)"}, {"method": "r²SCAN", "program": "VASP 6.6.1", "values": {"volume": 11.9, "a": 11.238, "c": 9.797}, "minus_measured": {"volume": 0.09, "a": 0.025, "c": 0.025}, "volume_above_measured_percent": 0.7, "magnetic_order": "antiferromagnetic"}, {"method": "r²SCAN+D3", "program": "our DFT code", "caution": "Some of these results are doubtful; see the notes after them.", "values": {"volume": 11.75, "a": 11.187, "c": 9.768}, "minus_measured": {"volume": -0.06, "a": -0.026, "c": -0.004}, "volume_above_measured_percent": -0.5, "magnetic_order": "antiferromagnetic", "vCPU_hours": 7.7, "longest_run": "Our DFT code, r²SCAN+D3 relaxation (52 atoms, 3×3×3 k-mesh, spin-polarised, 5 steps): 1.9 min on 16 vCPUs (AMD EPYC)"}, {"method": "r²SCAN+D4", "program": "our DFT code", "values": {"volume": 11.8, "a": 11.205, "c": 9.777}, "minus_measured": {"volume": -0.01, "a": -0.008, "c": 0.005}, "volume_above_measured_percent": -0.1, "magnetic_order": "antiferromagnetic", "vCPU_hours": 8.9, "longest_run": "Our DFT code, r²SCAN+D4 single point with band energies (52 atoms, 4×4×4 k-mesh, bands at 27 k-points, spin-polarised): 1.9 min on 16 vCPUs (Intel Xeon)"}, {"method": "r²SCAN+rVV10", "program": "our DFT code", "values": {"volume": 11.75, "a": 11.187, "c": 9.768}, "minus_measured": {"volume": -0.06, "a": -0.026, "c": -0.004}, "volume_above_measured_percent": -0.5, "magnetic_order": "antiferromagnetic", "vCPU_hours": 8.5, "longest_run": "Our DFT code, r²SCAN+rVV10 relaxation (52 atoms, 3×3×3 k-mesh, spin-polarised, 7 steps): 2.3 min on 16 vCPUs (Intel Xeon)"}], "functionals with a Hubbard U": [{"method": "PBE+U", "program": "our DFT code", "values": {"volume": 12.51, "a": 11.432, "c": 9.953}, "minus_measured": {"volume": 0.7, "a": 0.219, "c": 0.181}, "volume_above_measured_percent": 5.9, "magnetic_order": "antiferromagnetic", "vCPU_hours": 6.6, "longest_run": "Our DFT code, PBE+U single point with band energies (52 atoms, 4×4×4 k-mesh, bands at 27 k-points, spin-polarised): 1.9 min on 16 vCPUs (AMD EPYC)"}, {"method": "r²SCAN+U", "program": "our DFT code", "values": {"volume": 12.01, "a": 11.274, "c": 9.83}, "minus_measured": {"volume": 0.2, "a": 0.061, "c": 0.058}, "volume_above_measured_percent": 1.7, "magnetic_order": "antiferromagnetic", "vCPU_hours": 6.7, "longest_run": "Our DFT code, r²SCAN+U single point (52 atoms, 4×4×4 k-mesh, spin-polarised): 3.1 min on 4 vCPUs (Intel Xeon 6975P-C)"}], "hybrid functionals": [{"method": "B3LYP", "program": "our DFT code", "values": {"volume": 12.33, "a": 11.381, "c": 9.901}, "minus_measured": {"volume": 0.52, "a": 0.168, "c": 0.129}, "volume_above_measured_percent": 4.4, "magnetic_order": "antiferromagnetic", "vCPU_hours": 24, "longest_run": "Our DFT code, B3LYP single point (52 atoms, 2×2×2 k-mesh, spin-polarised): 8.8 min on 32 vCPUs (Intel Xeon)"}, {"method": "HSE06", "program": "our DFT code", "values": {"volume": 11.99, "a": 11.273, "c": 9.817}, "minus_measured": {"volume": 0.18, "a": 0.06, "c": 0.045}, "volume_above_measured_percent": 1.5, "magnetic_order": "antiferromagnetic", "vCPU_hours": 22, "longest_run": "Our DFT code, HSE06 single point (52 atoms, 2×2×2 k-mesh, spin-polarised): 9.6 min on 32 vCPUs (Intel Xeon)"}, {"method": "HSE06+D3", "program": "our DFT code", "caution": "Some of these results are doubtful; see the notes after them.", "values": {"volume": 11.65, "a": 11.157, "c": 9.738}, "minus_measured": {"volume": -0.16, "a": -0.056, "c": -0.034}, "volume_above_measured_percent": -1.3, "magnetic_order": "antiferromagnetic", "vCPU_hours": 23, "longest_run": "Our DFT code, HSE06+D3 single point (52 atoms, 2×2×2 k-mesh, spin-polarised): 8.3 min on 32 vCPUs (Intel Xeon)"}, {"method": "HSEsol", "program": "our DFT code", "values": {"volume": 11.68, "a": 11.165, "c": 9.743}, "minus_measured": {"volume": -0.13, "a": -0.048, "c": -0.029}, "volume_above_measured_percent": -1.2, "magnetic_order": "antiferromagnetic", "vCPU_hours": 54, "longest_run": "Our DFT code, HSEsol relaxation (52 atoms, 2×2×2 k-mesh, spin-polarised, 7 steps): 47 min on 32 vCPUs (Intel Xeon)"}, {"method": "PBE0", "program": "our DFT code", "values": {"volume": 11.99, "a": 11.272, "c": 9.816}, "minus_measured": {"volume": 0.18, "a": 0.059, "c": 0.044}, "volume_above_measured_percent": 1.5, "magnetic_order": "antiferromagnetic", "vCPU_hours": 26, "longest_run": "Our DFT code, PBE0 single point (52 atoms, 2×2×2 k-mesh, spin-polarised): 9.8 min on 32 vCPUs (Intel Xeon)"}, {"method": "r²SCAN0", "program": "our DFT code", "values": {"volume": 11.81, "a": 11.212, "c": 9.77}, "minus_measured": {"volume": 0.0, "a": -0.001, "c": -0.002}, "volume_above_measured_percent": 0.0, "magnetic_order": "antiferromagnetic", "vCPU_hours": 21, "longest_run": "Our DFT code, r²SCAN0 single point (52 atoms, 2×2×2 k-mesh, spin-polarised): 10 min on 32 vCPUs (Intel Xeon)"}, {"method": "r²SCANh", "program": "our DFT code", "values": {"volume": 11.86, "a": 11.228, "c": 9.787}, "minus_measured": {"volume": 0.05, "a": 0.015, "c": 0.015}, "volume_above_measured_percent": 0.4, "magnetic_order": "antiferromagnetic", "vCPU_hours": 22, "longest_run": "Our DFT code, r²SCANh single point (52 atoms, 2×2×2 k-mesh, spin-polarised): 7.2 min on 32 vCPUs (Intel Xeon)"}]}, "without_a_value": [{"methods": ["LAK in VASP", "SCAN in VASP"], "why": "It gave no result. The electrons did not reach self-consistency."}, {"methods": ["r²SCAN in ABINIT"], "why": "It gave no result. It was stopped before it finished."}, {"methods": ["r²SCAN-L in VASP"], "why": "Our set-up doesn't run it."}, {"methods": ["OFR2 in VASP"], "why": "Our set-up doesn't run it."}], "notes_on_the_results": {"notes_on_several_methods": [{"methods": ["PBE+D3", "revPBE+D3", "r²SCAN+D3", "HSE06+D3"], "note": "D3's coefficients change steeply with this crystal's size, which may have given it a false cell, energy, modulus or magnetic order."}]}}